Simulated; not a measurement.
{"formula": "Fe2Mo3O8", "space_group": "P6_3mc", "property": "permittivity and refractive index", "units": {}, "notes": ["A static permittivity can change greatly with temperature where a phonon is soft.", "Where a quantity has two measured values, the differences are from the first that is of the same thing as the calculation.", "The starting structure is a measured one from the Crystallography Open Database, with 26 atoms in the primitive cell.", "Each ground state has the lowest of a few collinear magnetic orders, which needn't be the real crystal's.", "A method without structure_from relaxed the crystal itself. Its time sums all of its runs on this crystal, with any search of magnetic orders. A method with structure_from starts from that ground state, whose runs its time leaves out, and so does one with relaxed_again_from, which then relaxes the crystal by its own method. Runs on elements and free atoms, which many crystals share, are mostly left out too. Machines differ, so like runs' times can differ severalfold. K-points are counted before symmetry."], "measured": [{"quantity": "static permittivity along c", "value": 15, "conditions": "roughly, along c, below about 60 K, by dielectric measurement", "source": "Chang et al., arXiv:2309.08974, 2023"}, {"quantity": "electronic permittivity along c", "value": 5.8, "conditions": "along c, at 5 K, by infrared reflectivity, on a mosaic of two single crystals", "source": "Reschke et al., arXiv:2004.14038, 2020"}, {"quantity": "electronic permittivity along c", "value": 5, "conditions": "along c, at a low temperature, by infrared reflectivity, on a single crystal", "source": "Stanislavchuk et al., arXiv:1902.02325, 2019"}, {"quantity": "electronic permittivity in the basal plane", "value": 7.6, "conditions": "in the basal plane, at 5 K, by infrared reflectivity, on a single crystal", "source": "Reschke et al., arXiv:2004.14038, 2020"}, {"quantity": "electronic permittivity in the basal plane", "value": 4.7, "conditions": "in the basal plane, at a low temperature, by infrared reflectivity, on a single crystal", "source": "Stanislavchuk et al., arXiv:1902.02325, 2019"}], "calculated": {"hybrid functionals": [{"method": "r²SCAN+U with independent particles and HSE06's gap", "program": "dft", "structure_from": "r²SCAN+U", "calculation": "an absorption spectrum", "magnetic_order_of_its_ground_state": "antiferromagnetic", "qualified_as": {"electronic permittivity": "a mean over directions"}, "notes": ["Those differ slightly, which adds to the error of any difference between the runs, and can by itself fail a check."], "values": {"electronic permittivity": 7.12}, "vCPU_hours": 12, "longest_run": "r²SCAN+U single point with independent-particle optics (26 atoms, 144 k-points, 118 empty bands, spin-polarised): 30 min on 16 vCPUs (AMD EPYC)"}]}, "notes_on_the_results": {"notes": ["The ground states with a U are in r²SCAN+U (U = 2.5 eV on Fe and 2.7 eV on Mo)."]}}